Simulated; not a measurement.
{"formula": "HfMn2", "space_group": "P6_3/mmc", "property": "formation and cohesive energy", "units": {"formation energy": "eV per atom", "cohesive energy": "eV per atom"}, "notes": ["A measured enthalpy of formation is usually for about 298 K, and from the elements in their standard states. It includes zero-point motion and the heat that the compound and its elements take up from 0 K, which a calculated formation energy leaves out.", "The measured volume is a single paper's, mostly at room temperature, and other papers' can differ from it by 1 or 2%.", "The starting structure is a measured one from the Crystallography Open Database, with 12 atoms in the primitive cell.", "Each ground state has the lowest of a few collinear magnetic orders, which needn't be the real crystal's.", "A method without structure_from relaxed the crystal itself. Its time sums all of its runs on this crystal, with any search of magnetic orders. A method with structure_from starts from that ground state, whose runs its time leaves out, and so does one with relaxed_again_from, which then relaxes the crystal by its own method. Runs on elements and free atoms, which many crystals share, are mostly left out too. Machines differ, so like runs' times can differ severalfold. K-points are counted before symmetry."], "notes_on_several_methods": [{"methods": ["r²SCAN in our DFT code", "r²SCAN in VASP 6.6.1", "r²SCAN+rVV10", "r²SCAN+rVV10, corrected for spin–orbit coupling", "r²SCAN, corrected for spin–orbit coupling"], "note": "In tests, the formation energies of hafnium's oxides and nitrides differed by up to 0.07 eV per atom between programs that used the same functional."}], "measured": [{"quantity": "enthalpy of formation", "value": -0.21, "conditions": "give or take 0.021, by direct synthesis calorimetry, taken here to be of the form with space group P6_3/mmc", "source": "Meschel et al., Calphad, 2009"}, {"quantity": "cohesive energy", "value": 4.3, "conditions": "as an enthalpy, which we made from the first enthalpy of formation above and the elements' measured enthalpies of atomisation at 298 K", "source": "for the elements, Li, A Compendium of Geochemistry, 2000, Table I-2, mostly from the NBS tables of 1982; McBride et al., NASA Glenn Coefficients for Calculating Thermodynamic Properties of Individual Species, 2002", "remark": "Vibrations, and the free atoms' spin–orbit coupling, usually put such a value below the cohesive energy that is calculated without them, most of all with light or with heavy elements."}], "calculated": {"learned potentials": [{"method": "MACE-MPA-0 (a learned potential that was trained on PBE), at its own relaxed structure and not DFT's", "program": "UPET 0.3.1; MACE 0.3.16; ASE 3.30", "values": {"formation energy": -0.256}, "minus_measured": {"formation energy": -0.046}, "vCPU_hours": 0.31, "longest_run": "The learned potentials MACE-MPA-0, PET-MAD, PET-OMat and PET-OMATPES, relaxation in each (2 atoms): 31 s on 4 vCPUs (AMD EPYC)", "time_is_shared_with": ["PET-OMATPES", "PET-OMat"]}, {"method": "PET-OMat (a learned potential that was trained on PBE), at its own relaxed structure and not DFT's", "program": "UPET 0.3.1; MACE 0.3.16; ASE 3.30", "values": {"formation energy": -0.26}, "minus_measured": {"formation energy": -0.05}, "vCPU_hours": 0.31, "longest_run": "The learned potentials MACE-MPA-0, PET-MAD, PET-OMat and PET-OMATPES, relaxation in each (2 atoms): 31 s on 4 vCPUs (AMD EPYC)", "time_is_shared_with": ["PET-OMATPES", "MACE-MPA-0"]}, {"method": "PET-OMATPES (a learned potential that was trained on r²SCAN), at its own relaxed structure and not DFT's", "program": "UPET 0.3.1; MACE 0.3.16; ASE 3.30", "notes": ["In our tests against r²SCAN, PET-OMATPES's formation energies were typically 0.05 eV too low for each Mn (with a scatter of 0.07)."], "values": {"formation energy": -0.154}, "minus_measured": {"formation energy": 0.056}, "vCPU_hours": 0.31, "longest_run": "The learned potentials MACE-MPA-0, PET-MAD, PET-OMat and PET-OMATPES, relaxation in each (2 atoms): 31 s on 4 vCPUs (AMD EPYC)", "time_is_shared_with": ["PET-OMat", "MACE-MPA-0"]}], "the local density approximation": [{"method": "LDA", "program": "our DFT code", "notes": ["Its PAW files were made for PBE, and in tests two programs' LDA formation energies typically differed by 0.01 eV per atom, and by 0.02 in oxides."], "values": {"formation energy": -0.245}, "minus_measured": {"formation energy": -0.035}, "volume_above_measured_percent": -11.4, "magnetic_order": "none", "vCPU_hours": 3.2, "longest_run": "Our DFT code, LDA single point (24 atoms, 192 k-points, spin-polarised, light settings): 8.6 min on 4 vCPUs (Intel Xeon)"}], "GGAs": [{"method": "AM05", "program": "VASP 6.6.1", "values": {"formation energy": -0.303}, "minus_measured": {"formation energy": -0.093}, "volume_above_measured_percent": -9.1, "magnetic_order": "none", "notes_on_the_results": {"notes": ["Its formation energy is from hcp Hf (space group P6_3/mmc) and fcc Mn (space group Fm-3m, not its usual form)."]}}, {"method": "BLYP", "program": "our DFT code", "values": {"formation energy": -0.231}, "minus_measured": {"formation energy": -0.021}, "volume_above_measured_percent": -0.3, "magnetic_order": "antiferromagnetic, undecided", "vCPU_hours": 22, "longest_run": "Our DFT code, BLYP single point (24 atoms, 120 k-points, spin-polarised, light settings): 11 min on 16 vCPUs (AMD EPYC)"}, {"method": "PBE", "program": "VASP 6.6.1", "values": {"formation energy": -0.243}, "minus_measured": {"formation energy": -0.033}, "volume_above_measured_percent": -4.7, "magnetic_order": "ferromagnetic, undecided"}, {"method": "PBE", "program": "our DFT code", "values": {"formation energy": -0.239}, "minus_measured": {"formation energy": -0.029}, "volume_above_measured_percent": -4.6, "magnetic_order": "ferromagnetic, undecided", "vCPU_hours": 14, "longest_run": "Our DFT code, PBE single point (12 atoms, 245 k-points, spin-polarised, light settings): 14 min on 4 vCPUs (Intel Xeon)"}, {"method": "PBEsol", "program": "our DFT code", "values": {"formation energy": -0.242}, "minus_measured": {"formation energy": -0.032}, "volume_above_measured_percent": -8.5, "magnetic_order": "ferromagnetic, undecided", "vCPU_hours": 20, "longest_run": "Our DFT code, PBEsol single point (12 atoms, 320 k-points, spin-polarised, light settings): 18 min on 4 vCPUs (Intel Xeon)"}, {"method": "PBEsol", "program": "VASP 6.6.1", "values": {"formation energy": -0.247}, "minus_measured": {"formation energy": -0.037}, "volume_above_measured_percent": -8.8, "magnetic_order": "ferromagnetic, undecided"}, {"method": "revPBE", "program": "our DFT code", "values": {"formation energy": -0.239}, "minus_measured": {"formation energy": -0.029}, "volume_above_measured_percent": -1.3, "magnetic_order": "antiferromagnetic", "vCPU_hours": 24, "longest_run": "Our DFT code, revPBE single point, with its SCF unconverged (12 atoms, 245 k-points, spin-polarised, light settings): 20 min on 4 vCPUs (Intel Xeon)"}, {"method": "RPBE", "program": "our DFT code", "values": {"formation energy": -0.24}, "minus_measured": {"formation energy": -0.03}, "volume_above_measured_percent": -0.2, "magnetic_order": "antiferromagnetic", "vCPU_hours": 21, "longest_run": "Our DFT code, RPBE single point (12 atoms, 245 k-points, spin-polarised, light settings): 11 min on 4 vCPUs (Intel Xeon)"}], "GGAs with dispersion forces": [{"method": "BEEF-vdW", "program": "VASP 6.6.1", "values": {"formation energy": -0.254}, "minus_measured": {"formation energy": -0.044}, "volume_above_measured_percent": -1.7, "magnetic_order": "antiferromagnetic, undecided"}, {"method": "optB86b-vdW", "program": "VASP 6.6.1", "values": {"formation energy": -0.296}, "minus_measured": {"formation energy": -0.086}, "volume_above_measured_percent": -7.1, "magnetic_order": "ferromagnetic"}, {"method": "optB88-vdW", "program": "VASP 6.6.1", "values": {"formation energy": -0.288}, "minus_measured": {"formation energy": -0.078}, "volume_above_measured_percent": -5.8, "magnetic_order": "ferromagnetic, undecided"}, {"method": "PBE+D3", "program": "our DFT code", "values": {"formation energy": -0.298}, "minus_measured": {"formation energy": -0.088}, "volume_above_measured_percent": -7.0, "magnetic_order": "ferromagnetic", "vCPU_hours": 13, "longest_run": "Our DFT code, PBE+D3 single point (12 atoms, 245 k-points, spin-polarised, light settings): 13 min on 4 vCPUs (Intel Xeon)"}, {"method": "rev-vdW-DF2", "program": "VASP 6.6.1", "values": {"formation energy": -0.298}, "minus_measured": {"formation energy": -0.088}, "volume_above_measured_percent": -6.9, "magnetic_order": "ferromagnetic"}, {"method": "revPBE+D3", "program": "our DFT code", "values": {"formation energy": -0.295}, "minus_measured": {"formation energy": -0.085}, "volume_above_measured_percent": -7.3, "magnetic_order": "ferromagnetic", "vCPU_hours": 16, "longest_run": "Our DFT code, revPBE+D3 single point (12 atoms, 320 k-points, spin-polarised, light settings): 9.4 min on 4 vCPUs (Intel Xeon)"}, {"method": "rVV10", "program": "VASP 6.6.1", "values": {"formation energy": -0.29}, "minus_measured": {"formation energy": -0.08}, "volume_above_measured_percent": -3.6, "magnetic_order": "ferromagnetic"}, {"method": "vdW-DF-cx", "program": "VASP 6.6.1", "values": {"formation energy": -0.301}, "minus_measured": {"formation energy": -0.091}, "volume_above_measured_percent": -8.2, "magnetic_order": "ferromagnetic", "notes_on_the_results": {"notes": ["Its formation energy is from hcp Hf (space group P6_3/mmc) and antiferromagnetic fcc Mn (space group Fm-3m, not its usual form)."]}}, {"method": "vdW-DF2", "program": "VASP 6.6.1", "values": {"formation energy": -0.264}, "minus_measured": {"formation energy": -0.054}, "volume_above_measured_percent": 0.4, "magnetic_order": "ferromagnetic, undecided"}, {"method": "vdW-DF3-opt2", "program": "VASP 6.6.1", "values": {"formation energy": -0.3}, "minus_measured": {"formation energy": -0.09}, "volume_above_measured_percent": -7.2, "magnetic_order": "ferromagnetic", "notes_on_the_results": {"notes": ["Its formation energy is from hcp Hf (space group P6_3/mmc) and antiferromagnetic fcc Mn (space group Fm-3m, not its usual form)."]}}, {"method": "BEEF-vdW, with its ensemble's spread", "program": "VASP 6.6.1", "relaxed_again_from": "r²SCAN", "magnetic_order_of_its_ground_state": "antiferromagnetic", "uncertainty_of_the_calculation": {"formation energy": 0.03}, "values": {"formation energy": -0.254}, "minus_measured": {"formation energy": -0.044}}], "meta-GGAs": [{"method": "LAK", "program": "VASP 6.6.1", "values": {"formation energy": -0.128}, "minus_measured": {"formation energy": 0.082}, "volume_above_measured_percent": 16.8, "magnetic_order": "antiferromagnetic"}, {"method": "MS2", "program": "VASP 6.6.1", "notes": ["In our tests on magnetic metals, MS2's runs in VASP on one structure settled in states up to 0.17 eV per atom apart."], "values": {"formation energy": -0.22}, "minus_measured": {"formation energy": -0.01}, "volume_above_measured_percent": -3.4, "magnetic_order": "ferrimagnetic", "notes_on_the_results": {"notes": ["Its formation energy is from hcp Hf (space group P6_3/mmc) and antiferromagnetic distorted δ-Mn (space group I4/mmm, not its usual form)."]}}, {"method": "revTPSS", "program": "VASP 6.6.1", "notes": ["In our tests this functional took one or more elements, which it isn't run on, to energies that seem too low by over 0.1 eV per atom. A compound could do the same."], "values": {"formation energy": -0.269}, "minus_measured": {"formation energy": -0.059}, "volume_above_measured_percent": -7.1, "magnetic_order": "ferrimagnetic, undecided"}, {"method": "r²SCAN", "program": "our DFT code", "values": {"formation energy": -0.192, "cohesive energy": 4.46}, "minus_measured": {"formation energy": 0.018, "cohesive energy": 0.16}, "volume_above_measured_percent": 7.1, "magnetic_order": "antiferromagnetic", "vCPU_hours": 11, "longest_run": "Our DFT code, r²SCAN single point (24 atoms, 160 k-points, spin-polarised, light settings): 6.0 min on 32 vCPUs (AMD EPYC)"}, {"method": "r²SCAN", "program": "VASP 6.6.1", "values": {"formation energy": -0.191, "cohesive energy": 4.49}, "minus_measured": {"formation energy": 0.019, "cohesive energy": 0.19}, "volume_above_measured_percent": 7.1, "magnetic_order": "antiferromagnetic"}, {"method": "r²SCAN+D3", "program": "our DFT code", "values": {"formation energy": -0.207}, "minus_measured": {"formation energy": 0.003}, "volume_above_measured_percent": 5.1, "magnetic_order": "antiferromagnetic", "vCPU_hours": 17, "longest_run": "Our DFT code, r²SCAN+D3 single point (24 atoms, 120 k-points, spin-polarised, light settings): 13 min on 16 vCPUs (Intel Xeon)"}, {"method": "r²SCAN+D4", "program": "our DFT code", "values": {"formation energy": -0.193}, "minus_measured": {"formation energy": 0.017}, "volume_above_measured_percent": 6.2, "magnetic_order": "antiferromagnetic", "vCPU_hours": 9.9, "longest_run": "Our DFT code, r²SCAN+D4 single point (24 atoms, 160 k-points, spin-polarised, light settings): 7.2 min on 32 vCPUs (AMD EPYC)"}, {"method": "r²SCAN+rVV10", "program": "our DFT code", "values": {"formation energy": -0.207, "cohesive energy": 4.74}, "minus_measured": {"formation energy": 0.003, "cohesive energy": 0.44}, "volume_above_measured_percent": 5.3, "magnetic_order": "antiferromagnetic", "vCPU_hours": 14, "longest_run": "Our DFT code, r²SCAN+rVV10 single point (24 atoms, 160 k-points, spin-polarised, light settings): 9.5 min on 16 vCPUs (Intel Xeon)", "notes_on_the_results": {"notes": ["Its formation energy is from hcp Hf (space group P6_3/mmc) and antiferromagnetic δ-Mn (space group Im-3m, lower in r²SCAN+rVV10 than its usual form)."]}}, {"method": "SCAN", "program": "VASP 6.6.1", "values": {"formation energy": -0.15}, "minus_measured": {"formation energy": 0.06}, "volume_above_measured_percent": 2.9, "magnetic_order": "ferrimagnetic", "notes_on_the_results": {"notes": ["Its relaxed structure has space group Ama2."]}}, {"method": "r²SCAN+rVV10, corrected for spin–orbit coupling", "program": "our DFT code", "structure_from": "r²SCAN+rVV10", "spin_orbit_shift_from": {"formation energy": "r²SCAN+rVV10+SOC in our DFT code", "cohesive energy": "r²SCAN+rVV10+SOC in our DFT code"}, "values": {"formation energy": -0.211}, "minus_measured": {"formation energy": -0.001}, "vCPU_hours": 4.6, "longest_run": "Our DFT code, r²SCAN+rVV10+SOC single point with density of states (24 atoms, 54 k-points, 432-point k-mesh for the density of states): 17 min on 16 vCPUs (AMD EPYC)", "notes_on_the_results": {"notes": ["Its formation energy is from hcp Hf (space group P6_3/mmc) and antiferromagnetic δ-Mn (space group Im-3m, lower in r²SCAN+rVV10 than its usual form)."]}}, {"method": "r²SCAN, corrected for spin–orbit coupling", "program": "our DFT code", "structure_from": "r²SCAN", "spin_orbit_shift_from": {"formation energy": "r²SCAN+SOC in our DFT code", "cohesive energy": "r²SCAN+SOC in our DFT code"}, "values": {"formation energy": -0.195}, "minus_measured": {"formation energy": 0.015}, "vCPU_hours": 6.5, "longest_run": "Our DFT code, r²SCAN+SOC single point with density of states (24 atoms, 54 k-points, 432-point k-mesh for the density of states): 24 min on 16 vCPUs (Intel Xeon)"}], "hybrid functionals": [{"method": "B3LYP", "program": "our DFT code", "values": {"formation energy": -0.028}, "minus_measured": {"formation energy": 0.182}, "volume_above_measured_percent": 18.9, "magnetic_order": "antiferromagnetic", "vCPU_hours": 106, "longest_run": "Our DFT code, B3LYP relaxation (24 atoms, 54 k-points, spin-polarised, 6 steps): 84 min on 32 vCPUs (AMD EPYC)"}, {"method": "HSE06", "program": "our DFT code", "values": {"formation energy": 0.003}, "minus_measured": {"formation energy": 0.213}, "volume_above_measured_percent": 23.0, "magnetic_order": "antiferromagnetic", "vCPU_hours": 85, "longest_run": "Our DFT code, HSE06 relaxation (24 atoms, 54 k-points, spin-polarised, 9 steps): 87 min on 32 vCPUs (AMD EPYC)", "notes_on_the_results": {"notes": ["Its relaxed structure has space group Cmcm."]}}, {"method": "HSEsol", "program": "our DFT code", "values": {"formation energy": -0.014}, "minus_measured": {"formation energy": 0.196}, "volume_above_measured_percent": 17.6, "magnetic_order": "antiferromagnetic", "vCPU_hours": 80, "longest_run": "Our DFT code, HSEsol relaxation (24 atoms, 54 k-points, spin-polarised, 8 steps): 80 min on 32 vCPUs (AMD EPYC)"}, {"method": "PBE0", "program": "our DFT code", "values": {"formation energy": -0.01}, "minus_measured": {"formation energy": 0.2}, "volume_above_measured_percent": 23.0, "magnetic_order": "antiferromagnetic", "vCPU_hours": 197, "longest_run": "Our DFT code, PBE0 relaxation (24 atoms, 54 k-points, spin-polarised, 8 steps): 4.2 h on 32 vCPUs (Intel Xeon)"}, {"method": "r²SCAN0", "program": "our DFT code", "values": {"formation energy": -0.012}, "minus_measured": {"formation energy": 0.198}, "volume_above_measured_percent": 26.3, "magnetic_order": "antiferromagnetic", "vCPU_hours": 178, "longest_run": "Our DFT code, r²SCAN0 relaxation (24 atoms, 54 k-points, spin-polarised, 9 steps): 3.9 h on 32 vCPUs (Intel Xeon)", "notes_on_the_results": {"notes": ["Its relaxed structure has space group Cmcm."]}}, {"method": "r²SCANh", "program": "our DFT code", "values": {"formation energy": -0.076}, "minus_measured": {"formation energy": 0.134}, "volume_above_measured_percent": 15.7, "magnetic_order": "antiferromagnetic", "vCPU_hours": 77, "longest_run": "Our DFT code, r²SCANh relaxation (24 atoms, 54 k-points, spin-polarised, 5 steps): 70 min on 32 vCPUs (Intel Xeon)"}, {"method": "HSE06, corrected for spin–orbit coupling", "program": "our DFT code", "structure_from": "HSE06", "spin_orbit_shift_from": {"formation energy": "r²SCAN+SOC in our DFT code"}, "values": {"formation energy": 0.002}, "minus_measured": {"formation energy": 0.212}, "vCPU_hours": 4.8, "longest_run": "Our DFT code, r²SCAN+SOC single point with density of states (24 atoms, 54 k-points, 432-point k-mesh for the density of states): 18 min on 16 vCPUs (AMD EPYC)", "notes_on_the_results": {"notes": ["Its relaxed structure has space group Cmcm."]}}]}, "without_a_value": [{"methods": ["PBE+U in our DFT code"], "why": "Our set-up doesn't run it: PBE+U's Hubbard U and elements' energies were fitted to oxides, and don't hold in an alloy."}, {"methods": ["r²SCAN-L in VASP"], "why": "Our set-up doesn't run it."}, {"methods": ["OFR2 in VASP"], "why": "It gave no result. The electrons did not reach self-consistency."}, {"methods": ["AFQMC on cohesion, on r²SCAN in our DFT code"], "why": "Our set-up doesn't run it: AFQMC isn't set up for Hf, for want of an atomic dataset with which its Hartree–Fock and RPA parts are known to be sound."}, {"methods": ["diffusion Monte Carlo on cohesion, on r²SCAN in our DFT code"], "why": "Our set-up doesn't run it: This tool has no energy for a free atom of Hf."}, {"methods": ["the RPA on formation and cohesion, on r²SCAN in our DFT code"], "why": "Our set-up doesn't run it: For the magnetic cell of this crystal, with 24 atoms in 380 Å³, one of the RPA's runs could outlast the 20 hours on 32 vCPUs that a run is given here. The time also goes by a cell's electrons and its symmetry, and is longer for a metal, a magnet or a narrow gap, which take a finer k-mesh here. That goes by its ground state in r²SCAN, and not by the real crystal."}], "notes_on_the_results": {"notes_on_several_methods": [{"methods": ["BLYP", "PBE", "PBEsol", "revPBE", "RPBE", "BEEF-vdW"], "note": "Its formation energy is from hcp Hf (space group P6_3/mmc) and α-Mn (space group I-43m, taken as ferrimagnetic, unlike the real metal)."}, {"methods": ["optB86b-vdW", "optB88-vdW", "PBE+D3", "rev-vdW-DF2", "revPBE+D3", "rVV10", "vdW-DF2", "revTPSS"], "note": "Its formation energy is from hcp Hf (space group P6_3/mmc) and antiferromagnetic γ-Mn (space group I4/mmm, not its usual form)."}, {"methods": ["LAK", "r²SCAN+D3", "r²SCAN+D4", "SCAN", "B3LYP", "HSE06", "HSEsol", "PBE0", "r²SCAN0", "r²SCANh", "HSE06, corrected for spin–orbit coupling"], "note": "Its formation energy is from hcp Hf (space group P6_3/mmc) and antiferromagnetic δ-Mn (space group Im-3m, not its usual form)."}, {"methods": ["r²SCAN", "r²SCAN, corrected for spin–orbit coupling"], "note": "Its formation energy is from hcp Hf (space group P6_3/mmc) and antiferromagnetic δ-Mn (space group Im-3m, lower in r²SCAN than its usual form)."}]}}